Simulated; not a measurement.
{"formula": "LaRu2", "space_group": "Fd-3m", "property": "cell", "units": {"volume": "Å³ per atom", "a": "Å"}, "notes": ["The measured volume is a single paper's, mostly at room temperature, and other papers' can differ from it by 1 or 2%.", "A calculated cell leaves out zero-point and thermal expansion, unless its method names them.", "The starting structure is a measured one from the Crystallography Open Database, with 6 atoms in the primitive cell.", "Each ground state has the lowest of a few collinear magnetic orders, which needn't be the real crystal's.", "A method without structure_from relaxed the crystal itself. Its time sums all of its runs on this crystal, with any search of magnetic orders. A method with structure_from starts from that ground state, whose runs its time leaves out, and so does one with relaxed_again_from, which then relaxes the crystal by its own method. Runs on elements and free atoms, which many crystals share, are mostly left out too. Machines differ, so like runs' times can differ severalfold. K-points are counted before symmetry."], "measured": [{"quantity": "volume", "value": 19.1, "conditions": "at an unlisted temperature", "source": "Dewees et al., Journal of the Less-Common Metals 86, L9, 1982; COD 1523459"}, {"quantity": "a", "value": 7.71, "conditions": "at an unlisted temperature", "source": "Dewees et al., Journal of the Less-Common Metals 86, L9, 1982; COD 1523459"}], "calculated": {"learned potentials": [{"method": "MACE-MPA-0 (a learned potential that was trained on PBE), at its own relaxed structure and not DFT's", "program": "UPET 0.3.1; MACE 0.3.16; ASE 3.30", "calculation": "a look by learned potentials", "values": {"volume": 19.06}, "minus_measured": {"volume": -0.04}, "vCPU_hours": 0.25, "longest_run": "The learned potentials MACE-MPA-0, PET-MAD, PET-OMat and PET-OMATPES, relaxation in each (4 atoms): 41 s on 4 vCPUs (AMD EPYC)", "time_is_shared_with": ["PET-OMATPES", "PET-OMat"]}, {"method": "PET-OMat (a learned potential that was trained on PBE), at its own relaxed structure and not DFT's", "program": "UPET 0.3.1; MACE 0.3.16; ASE 3.30", "calculation": "a look by learned potentials", "values": {"volume": 19.06}, "minus_measured": {"volume": -0.04}, "vCPU_hours": 0.25, "longest_run": "The learned potentials MACE-MPA-0, PET-MAD, PET-OMat and PET-OMATPES, relaxation in each (4 atoms): 41 s on 4 vCPUs (AMD EPYC)", "time_is_shared_with": ["PET-OMATPES", "MACE-MPA-0"]}, {"method": "PET-OMATPES (a learned potential that was trained on r²SCAN), at its own relaxed structure and not DFT's", "program": "UPET 0.3.1; MACE 0.3.16; ASE 3.30", "calculation": "a look by learned potentials", "values": {"volume": 18.88}, "minus_measured": {"volume": -0.22}, "vCPU_hours": 0.25, "longest_run": "The learned potentials MACE-MPA-0, PET-MAD, PET-OMat and PET-OMATPES, relaxation in each (4 atoms): 41 s on 4 vCPUs (AMD EPYC)", "time_is_shared_with": ["PET-OMat", "MACE-MPA-0"]}], "the local density approximation": [{"method": "LDA", "program": "our DFT code", "values": {"volume": 17.88, "a": 7.543}, "minus_measured": {"volume": -1.22, "a": -0.167}, "volume_above_measured_percent": -6.4, "magnetic_order": "none", "vCPU_hours": 0.13, "longest_run": "Our DFT code, LDA single point (12 atoms, 216 k-points, spin-polarised, light settings): 12 s on 4 vCPUs (AMD EPYC)"}], "GGAs": [{"method": "AM05", "program": "VASP 6.6.1", "values": {"volume": 18.21, "a": 7.589}, "minus_measured": {"volume": -0.89, "a": -0.121}, "volume_above_measured_percent": -4.6, "magnetic_order": "none"}, {"method": "BLYP", "program": "our DFT code", "values": {"volume": 20.21, "a": 7.857}, "minus_measured": {"volume": 1.11, "a": 0.147}, "volume_above_measured_percent": 5.8, "magnetic_order": "none", "vCPU_hours": 0.21, "longest_run": "Our DFT code, BLYP single point (6 atoms, 7×7×7 k-mesh, spin-polarised, light settings): 15 s on 4 vCPUs (Intel Xeon)"}, {"method": "PBE", "program": "VASP 6.6.1", "values": {"volume": 19.1, "a": 7.711}, "minus_measured": {"volume": 0.0, "a": 0.001}, "volume_above_measured_percent": 0.0, "magnetic_order": "none"}, {"method": "PBE", "program": "our DFT code", "values": {"volume": 19.11, "a": 7.712}, "minus_measured": {"volume": 0.01, "a": 0.002}, "volume_above_measured_percent": 0.1, "magnetic_order": "none", "vCPU_hours": 0.17, "longest_run": "Our DFT code, PBE single point (12 atoms, 216 k-points, spin-polarised, light settings): 25 s on 4 vCPUs (Intel Xeon)"}, {"method": "PBEsol", "program": "our DFT code", "values": {"volume": 18.3, "a": 7.601}, "minus_measured": {"volume": -0.8, "a": -0.109}, "volume_above_measured_percent": -4.2, "magnetic_order": "none", "vCPU_hours": 0.15, "longest_run": "Our DFT code, PBEsol single point (12 atoms, 216 k-points, spin-polarised, light settings): 24 s on 4 vCPUs (Intel Xeon)"}, {"method": "PBEsol", "program": "VASP 6.6.1", "values": {"volume": 18.3, "a": 7.601}, "minus_measured": {"volume": -0.8, "a": -0.109}, "volume_above_measured_percent": -4.2, "magnetic_order": "none"}, {"method": "revPBE", "program": "our DFT code", "values": {"volume": 19.41, "a": 7.751}, "minus_measured": {"volume": 0.31, "a": 0.041}, "volume_above_measured_percent": 1.6, "magnetic_order": "none", "vCPU_hours": 0.16, "longest_run": "Our DFT code, revPBE single point (12 atoms, 216 k-points, spin-polarised, light settings): 28 s on 4 vCPUs (Intel Xeon)"}, {"method": "RPBE", "program": "our DFT code", "values": {"volume": 19.52, "a": 7.767}, "minus_measured": {"volume": 0.42, "a": 0.057}, "volume_above_measured_percent": 2.2, "magnetic_order": "none", "vCPU_hours": 0.23, "longest_run": "Our DFT code, RPBE single point (12 atoms, 216 k-points, spin-polarised, light settings): 26 s on 4 vCPUs (Intel Xeon)"}], "GGAs with dispersion forces": [{"method": "BEEF-vdW", "program": "VASP 6.6.1", "values": {"volume": 19.39, "a": 7.749}, "minus_measured": {"volume": 0.29, "a": 0.039}, "volume_above_measured_percent": 1.5, "magnetic_order": "none"}, {"method": "optB86b-vdW", "program": "VASP 6.6.1", "values": {"volume": 18.7, "a": 7.657}, "minus_measured": {"volume": -0.4, "a": -0.053}, "volume_above_measured_percent": -2.1, "magnetic_order": "none"}, {"method": "optB88-vdW", "program": "VASP 6.6.1", "values": {"volume": 19.1, "a": 7.71}, "minus_measured": {"volume": 0.0, "a": 0.0}, "volume_above_measured_percent": 0.0, "magnetic_order": "none"}, {"method": "PBE+D3", "program": "our DFT code", "values": {"volume": 18.49, "a": 7.627}, "minus_measured": {"volume": -0.61, "a": -0.083}, "volume_above_measured_percent": -3.2, "magnetic_order": "none", "vCPU_hours": 0.21, "longest_run": "Our DFT code, PBE+D3 single point (12 atoms, 256 k-points, spin-polarised, light settings): 27 s on 4 vCPUs (Intel Xeon)"}, {"method": "rev-vdW-DF2", "program": "VASP 6.6.1", "values": {"volume": 18.74, "a": 7.662}, "minus_measured": {"volume": -0.36, "a": -0.048}, "volume_above_measured_percent": -1.8, "magnetic_order": "none"}, {"method": "revPBE+D3", "program": "our DFT code", "values": {"volume": 18.25, "a": 7.595}, "minus_measured": {"volume": -0.85, "a": -0.115}, "volume_above_measured_percent": -4.4, "magnetic_order": "none", "vCPU_hours": 0.14, "longest_run": "Our DFT code, revPBE+D3 single point (12 atoms, 256 k-points, spin-polarised, light settings): 13 s on 4 vCPUs (AMD EPYC)"}, {"method": "rVV10", "program": "VASP 6.6.1", "values": {"volume": 19.71, "a": 7.791}, "minus_measured": {"volume": 0.61, "a": 0.081}, "volume_above_measured_percent": 3.2, "magnetic_order": "none"}, {"method": "vdW-DF-cx", "program": "VASP 6.6.1", "values": {"volume": 18.39, "a": 7.614}, "minus_measured": {"volume": -0.71, "a": -0.096}, "volume_above_measured_percent": -3.7, "magnetic_order": "none"}, {"method": "vdW-DF2", "program": "VASP 6.6.1", "values": {"volume": 20.9, "a": 7.945}, "minus_measured": {"volume": 1.8, "a": 0.235}, "volume_above_measured_percent": 9.4, "magnetic_order": "none"}, {"method": "vdW-DF3-opt2", "program": "VASP 6.6.1", "values": {"volume": 18.68, "a": 7.653}, "minus_measured": {"volume": -0.42, "a": -0.057}, "volume_above_measured_percent": -2.2, "magnetic_order": "none"}], "meta-GGAs": [{"method": "LAK", "program": "VASP 6.6.1", "values": {"volume": 20.6, "a": 7.907}, "minus_measured": {"volume": 1.5, "a": 0.197}, "volume_above_measured_percent": 7.9, "magnetic_order": "ferromagnetic"}, {"method": "MS2", "program": "VASP 6.6.1", "notes": ["In our tests on magnetic metals, MS2's runs in VASP on one structure settled in states up to 0.17 eV per atom apart."], "values": {"volume": 18.47, "a": 7.624}, "minus_measured": {"volume": -0.63, "a": -0.086}, "volume_above_measured_percent": -3.3, "magnetic_order": "ferromagnetic, undecided"}, {"method": "revTPSS", "program": "VASP 6.6.1", "values": {"volume": 18.45, "a": 7.622}, "minus_measured": {"volume": -0.65, "a": -0.088}, "volume_above_measured_percent": -3.4, "magnetic_order": "none"}, {"method": "r²SCAN", "program": "our DFT code", "values": {"volume": 18.94, "a": 7.69}, "minus_measured": {"volume": -0.16, "a": -0.02}, "volume_above_measured_percent": -0.8, "magnetic_order": "antiferromagnetic, undecided", "vCPU_hours": 0.86, "longest_run": "Our DFT code, r²SCAN relaxation (12 atoms, 512 k-points, spin-polarised, 9 steps): 58 s on 16 vCPUs (AMD EPYC)"}, {"method": "r²SCAN", "program": "VASP 6.6.1", "values": {"volume": 18.94, "a": 7.689}, "minus_measured": {"volume": -0.16, "a": -0.021}, "volume_above_measured_percent": -0.8, "magnetic_order": "antiferromagnetic, undecided"}, {"method": "r²SCAN", "program": "ABINIT 10.8.3", "values": {"volume": 18.94, "a": 7.688}, "minus_measured": {"volume": -0.16, "a": -0.022}, "volume_above_measured_percent": -0.8, "magnetic_order": "ferromagnetic, undecided"}, {"method": "r²SCAN+D3", "program": "our DFT code", "values": {"volume": 18.58, "a": 7.64}, "minus_measured": {"volume": -0.52, "a": -0.07}, "volume_above_measured_percent": -2.7, "magnetic_order": "ferromagnetic, undecided", "vCPU_hours": 0.38, "longest_run": "Our DFT code, r²SCAN+D3 single point (6 atoms, 7×7×7 k-mesh, spin-polarised, light settings): 32 s on 4 vCPUs (Intel Xeon)"}, {"method": "r²SCAN+D4", "program": "our DFT code", "values": {"volume": 18.73, "a": 7.66}, "minus_measured": {"volume": -0.37, "a": -0.05}, "volume_above_measured_percent": -1.9, "magnetic_order": "ferromagnetic, undecided", "vCPU_hours": 0.68, "longest_run": "Our DFT code, r²SCAN+D4 single point (12 atoms, 512 k-points, spin-polarised): 75 s on 16 vCPUs (AMD EPYC)"}, {"method": "r²SCAN+rVV10", "program": "our DFT code", "values": {"volume": 18.64, "a": 7.648}, "minus_measured": {"volume": -0.46, "a": -0.062}, "volume_above_measured_percent": -2.4, "magnetic_order": "ferromagnetic, undecided", "vCPU_hours": 0.8, "longest_run": "Our DFT code, r²SCAN+rVV10 single point (12 atoms, 512 k-points, spin-polarised): 78 s on 16 vCPUs (AMD EPYC)"}, {"method": "SCAN", "program": "VASP 6.6.1", "values": {"volume": 18.66, "a": 7.651}, "minus_measured": {"volume": -0.44, "a": -0.059}, "volume_above_measured_percent": -2.3, "magnetic_order": "ferromagnetic, undecided"}], "hybrid functionals": [{"method": "B3LYP", "program": "our DFT code", "values": {"volume": 19.87}, "minus_measured": {"volume": 0.77}, "volume_above_measured_percent": 4.1, "magnetic_order": "ferrimagnetic", "vCPU_hours": 25, "longest_run": "Our DFT code, B3LYP relaxation (12 atoms, 64 k-points, spin-polarised, 10 steps): 55 min on 16 vCPUs (Intel Xeon)", "notes_on_the_results": {"notes": ["Its relaxed structure has space group R-3m.", "Its ground state is ferrimagnetic by opposed spins, unequal in size or number, on sites that are all alike in the starting structure."]}}, {"method": "HSE06", "program": "our DFT code", "values": {"volume": 18.92}, "minus_measured": {"volume": -0.18}, "volume_above_measured_percent": -0.9, "magnetic_order": "ferromagnetic", "vCPU_hours": 16, "longest_run": "Our DFT code, HSE06 relaxation (12 atoms, 64 k-points, spin-polarised, 6 steps): 27 min on 16 vCPUs (Intel Xeon)", "notes_on_the_results": {"notes": ["Its relaxed structure has space group R-3m."]}}, {"method": "HSE06+D3", "program": "our DFT code", "values": {"volume": 17.74, "a": 7.523}, "minus_measured": {"volume": -1.36, "a": -0.187}, "volume_above_measured_percent": -7.1, "magnetic_order": "none", "vCPU_hours": 4.1, "longest_run": "Our DFT code, HSE06+D3 single point (12 atoms, 64 k-points, spin-polarised): 4.8 min on 16 vCPUs (AMD EPYC)"}, {"method": "HSEsol", "program": "our DFT code", "values": {"volume": 18.38}, "minus_measured": {"volume": -0.72}, "volume_above_measured_percent": -3.8, "magnetic_order": "ferrimagnetic", "vCPU_hours": 18, "longest_run": "Our DFT code, HSEsol relaxation (12 atoms, 64 k-points, spin-polarised, 8 steps): 36 min on 16 vCPUs (AMD EPYC)", "notes_on_the_results": {"notes": ["Its relaxed structure has space group R-3m.", "Its ground state is ferrimagnetic by opposed spins, unequal in size or number, on sites that are all alike in the starting structure."]}}, {"method": "PBE0", "program": "our DFT code", "values": {"volume": 18.65, "a": 7.649}, "minus_measured": {"volume": -0.45, "a": -0.061}, "volume_above_measured_percent": -2.4, "magnetic_order": "none", "vCPU_hours": 17, "longest_run": "Our DFT code, PBE0 relaxation (12 atoms, 64 k-points, spin-polarised, 6 steps): 27 min on 16 vCPUs (Intel Xeon)"}, {"method": "r²SCAN0", "program": "our DFT code", "values": {"volume": 19.29, "a": 7.735}, "minus_measured": {"volume": 0.19, "a": 0.025}, "volume_above_measured_percent": 1.0, "magnetic_order": "ferromagnetic", "vCPU_hours": 23, "longest_run": "Our DFT code, r²SCAN0 single point (12 atoms, 64 k-points, spin-polarised): 35 min on 16 vCPUs (Intel Xeon)"}, {"method": "r²SCANh", "program": "our DFT code", "values": {"volume": 19.14, "a": 7.716}, "minus_measured": {"volume": 0.04, "a": 0.006}, "volume_above_measured_percent": 0.2, "magnetic_order": "ferromagnetic, undecided", "vCPU_hours": 9.7, "longest_run": "Our DFT code, r²SCANh relaxation (12 atoms, 64 k-points, spin-polarised, 5 steps): 17 min on 16 vCPUs (Intel Xeon)"}]}, "without_a_value": [{"methods": ["HSE06 in VASP"], "why": "It gave no result. The magnetic cell is over our size limit for HSE06 in VASP, which counts its volume, electrons and k-points."}, {"methods": ["r²SCAN-L in VASP"], "why": "Our set-up doesn't run it."}, {"methods": ["OFR2 in VASP"], "why": "Our set-up doesn't run it."}]}